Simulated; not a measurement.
{"formula": "WB2", "space_group": "P6_3/mmc", "property": "cell", "units": {"volume": "Å³ per atom", "a": "Å", "c": "Å"}, "notes": ["The measured volume is a single paper's, mostly at room temperature, and other papers' can differ from it by 1 or 2%.", "A calculated cell leaves out zero-point and thermal expansion, unless its method names them.", "The starting structure is a calculated one from the Materials Project, with 12 atoms in the primitive cell.", "This compound was long called W₂B₅, but is now known to be W₂B₄.", "A method without structure_from relaxed the crystal itself. Its time sums all of its runs on this crystal, with any search of magnetic orders. A method with structure_from starts from that ground state, whose runs its time leaves out, and so does one with relaxed_again_from, which then relaxes the crystal by its own method. Runs on elements and free atoms, which many crystals share, are mostly left out too. Machines differ, so like runs' times can differ severalfold. K-points are counted before symmetry."], "measured": [{"quantity": "volume", "value": 8.91, "conditions": "at an unlisted temperature", "source": "Arkiv foer Kemi 30, 115, 1969; COD 1510852"}, {"quantity": "a", "value": 2.983, "conditions": "at an unlisted temperature", "source": "Arkiv foer Kemi 30, 115, 1969; COD 1510852"}, {"quantity": "c", "value": 13.879, "conditions": "at an unlisted temperature", "source": "Arkiv foer Kemi 30, 115, 1969; COD 1510852"}], "calculated": {"the local density approximation": [{"method": "LDA", "program": "our DFT code", "values": {"volume": 8.89, "a": 2.981, "c": 13.868}, "minus_measured": {"volume": -0.02, "a": -0.002, "c": -0.011}, "volume_above_measured_percent": -0.2, "vCPU_hours": 0.11, "longest_run": "Our DFT code, LDA relaxation (12 atoms, 1,156 k-points, 5 steps): 12 s on 16 vCPUs (Intel Xeon)"}], "GGAs": [{"method": "AM05", "program": "VASP 6.6.1", "values": {"volume": 9.02, "a": 2.998, "c": 13.902}, "minus_measured": {"volume": 0.11, "a": 0.015, "c": 0.023}, "volume_above_measured_percent": 1.2}, {"method": "BLYP", "program": "our DFT code", "values": {"volume": 9.51, "a": 3.038, "c": 14.277}, "minus_measured": {"volume": 0.6, "a": 0.055, "c": 0.398}, "volume_above_measured_percent": 6.7, "vCPU_hours": 0.091, "longest_run": "Our DFT code, BLYP relaxation (12 atoms, 1,024 k-points, 5 steps): 8 s on 16 vCPUs (Intel Xeon)"}, {"method": "PBE", "program": "our DFT code", "values": {"volume": 9.24, "a": 3.017, "c": 14.06}, "minus_measured": {"volume": 0.33, "a": 0.034, "c": 0.181}, "volume_above_measured_percent": 3.6, "vCPU_hours": 0.099, "longest_run": "Our DFT code, PBE relaxation (12 atoms, 1,024 k-points, 7 steps): 10 s on 16 vCPUs (AMD EPYC)"}, {"method": "PBEsol", "program": "our DFT code", "values": {"volume": 9.06, "a": 3, "c": 13.947}, "minus_measured": {"volume": 0.15, "a": 0.017, "c": 0.068}, "volume_above_measured_percent": 1.6, "vCPU_hours": 0.078, "longest_run": "Our DFT code, PBEsol single point with band energies (12 atoms, 507 k-points, bands at 174 k-points): 7 s on 4 vCPUs (AMD EPYC)"}, {"method": "revPBE", "program": "our DFT code", "values": {"volume": 9.33, "a": 3.028, "c": 14.097}, "minus_measured": {"volume": 0.42, "a": 0.045, "c": 0.218}, "volume_above_measured_percent": 4.7, "vCPU_hours": 0.089, "longest_run": "Our DFT code, revPBE relaxation (12 atoms, 1,024 k-points, 6 steps): 8 s on 16 vCPUs (AMD EPYC)"}, {"method": "RPBE", "program": "our DFT code", "values": {"volume": 9.36, "a": 3.032, "c": 14.111}, "minus_measured": {"volume": 0.45, "a": 0.049, "c": 0.232}, "volume_above_measured_percent": 5.0, "vCPU_hours": 0.088, "longest_run": "Our DFT code, RPBE relaxation (12 atoms, 1,024 k-points, 6 steps): 8 s on 16 vCPUs (AMD EPYC)"}], "GGAs with dispersion forces": [{"method": "BEEF-vdW", "program": "VASP 6.6.1", "values": {"volume": 9.24, "a": 3.016, "c": 14.07}, "minus_measured": {"volume": 0.33, "a": 0.033, "c": 0.191}, "volume_above_measured_percent": 3.6}, {"method": "optB86b-vdW", "program": "VASP 6.6.1", "values": {"volume": 9.19, "a": 3.012, "c": 14.045}, "minus_measured": {"volume": 0.28, "a": 0.029, "c": 0.166}, "volume_above_measured_percent": 3.2}, {"method": "optB88-vdW", "program": "VASP 6.6.1", "values": {"volume": 9.28, "a": 3.016, "c": 14.134}, "minus_measured": {"volume": 0.37, "a": 0.033, "c": 0.255}, "volume_above_measured_percent": 4.1}, {"method": "PBE+D3", "program": "our DFT code", "values": {"volume": 9.03, "a": 2.993, "c": 13.97}, "minus_measured": {"volume": 0.12, "a": 0.01, "c": 0.091}, "volume_above_measured_percent": 1.3, "vCPU_hours": 0.11, "longest_run": "Our DFT code, PBE+D3 relaxation (12 atoms, 1,156 k-points, 4 steps): 12 s on 16 vCPUs (Intel Xeon)"}, {"method": "rev-vdW-DF2", "program": "VASP 6.6.1", "values": {"volume": 9.18, "a": 3.01, "c": 14.046}, "minus_measured": {"volume": 0.27, "a": 0.027, "c": 0.167}, "volume_above_measured_percent": 3.0}, {"method": "revPBE+D3", "program": "our DFT code", "values": {"volume": 8.94, "a": 2.98, "c": 13.938}, "minus_measured": {"volume": 0.03, "a": -0.003, "c": 0.059}, "volume_above_measured_percent": 0.3, "vCPU_hours": 0.1, "longest_run": "Our DFT code, revPBE+D3 relaxation (12 atoms, 1,156 k-points, 4 steps): 11 s on 16 vCPUs (Intel Xeon)"}, {"method": "rVV10", "program": "VASP 6.6.1", "values": {"volume": 9.35, "a": 3.025, "c": 14.16}, "minus_measured": {"volume": 0.44, "a": 0.042, "c": 0.281}, "volume_above_measured_percent": 4.9}, {"method": "vdW-DF-cx", "program": "VASP 6.6.1", "values": {"volume": 9.15, "a": 3.009, "c": 14.005}, "minus_measured": {"volume": 0.24, "a": 0.026, "c": 0.126}, "volume_above_measured_percent": 2.7}, {"method": "vdW-DF2", "program": "VASP 6.6.1", "values": {"volume": 9.61, "a": 3.042, "c": 14.388}, "minus_measured": {"volume": 0.7, "a": 0.059, "c": 0.509}, "volume_above_measured_percent": 7.8}, {"method": "vdW-DF3-opt2", "program": "VASP 6.6.1", "values": {"volume": 9.16, "a": 3.007, "c": 14.036}, "minus_measured": {"volume": 0.25, "a": 0.024, "c": 0.157}, "volume_above_measured_percent": 2.8}], "meta-GGAs": [{"method": "LAK", "program": "VASP 6.6.1", "values": {"volume": 9.27, "a": 3.019, "c": 14.085}, "minus_measured": {"volume": 0.36, "a": 0.036, "c": 0.206}, "volume_above_measured_percent": 4.0}, {"method": "MS2", "program": "VASP 6.6.1", "values": {"volume": 9.04, "a": 2.982, "c": 14.093}, "minus_measured": {"volume": 0.13, "a": -0.001, "c": 0.214}, "volume_above_measured_percent": 1.5}, {"method": "revTPSS", "program": "VASP 6.6.1", "values": {"volume": 9.04, "a": 2.997, "c": 13.953}, "minus_measured": {"volume": 0.13, "a": 0.014, "c": 0.074}, "volume_above_measured_percent": 1.5}, {"method": "r²SCAN", "program": "our DFT code", "values": {"volume": 9.13, "a": 3.01, "c": 13.971}, "minus_measured": {"volume": 0.22, "a": 0.027, "c": 0.092}, "volume_above_measured_percent": 2.5, "vCPU_hours": 0.14, "longest_run": "Our DFT code, r²SCAN relaxation (12 atoms, 432 k-points, 6 steps): 10 s on 16 vCPUs (Intel Xeon)"}, {"method": "r²SCAN", "program": "VASP 6.6.1", "values": {"volume": 9.13, "a": 3.012, "c": 13.952}, "minus_measured": {"volume": 0.22, "a": 0.029, "c": 0.073}, "volume_above_measured_percent": 2.5}, {"method": "r²SCAN+D3", "program": "our DFT code", "values": {"volume": 9.04, "a": 2.998, "c": 13.932}, "minus_measured": {"volume": 0.13, "a": 0.015, "c": 0.053}, "volume_above_measured_percent": 1.4, "vCPU_hours": 0.12, "longest_run": "Our DFT code, r²SCAN+D3 single point (12 atoms, 1,024 k-points): 7 s on 4 vCPUs (AMD EPYC)"}, {"method": "r²SCAN+D4", "program": "our DFT code", "values": {"volume": 9.07, "a": 3.002, "c": 13.935}, "minus_measured": {"volume": 0.16, "a": 0.019, "c": 0.056}, "volume_above_measured_percent": 1.7, "vCPU_hours": 0.14, "longest_run": "Our DFT code, r²SCAN+D4 relaxation (12 atoms, 432 k-points, 6 steps): 8 s on 16 vCPUs (AMD EPYC)"}, {"method": "r²SCAN+rVV10", "program": "our DFT code", "values": {"volume": 9.09, "a": 3.005, "c": 13.956}, "minus_measured": {"volume": 0.18, "a": 0.022, "c": 0.077}, "volume_above_measured_percent": 2.0, "vCPU_hours": 0.19, "longest_run": "Our DFT code, r²SCAN+rVV10 relaxation (12 atoms, 432 k-points, 6 steps): 14 s on 16 vCPUs (Intel Xeon)"}, {"method": "SCAN", "program": "VASP 6.6.1", "values": {"volume": 9.04, "a": 2.994, "c": 13.976}, "minus_measured": {"volume": 0.13, "a": 0.011, "c": 0.097}, "volume_above_measured_percent": 1.4}], "hybrid functionals": [{"method": "B3LYP", "program": "our DFT code", "values": {"volume": 9.28, "a": 3.027, "c": 14.04}, "minus_measured": {"volume": 0.37, "a": 0.044, "c": 0.161}, "volume_above_measured_percent": 4.1, "vCPU_hours": 1.9, "longest_run": "Our DFT code, B3LYP single point (12 atoms, 128 k-points, spin-polarised): 2.4 min on 16 vCPUs (Intel Xeon)"}, {"method": "HSE06", "program": "our DFT code", "values": {"volume": 9.06, "a": 3.007, "c": 13.884}, "minus_measured": {"volume": 0.15, "a": 0.024, "c": 0.005}, "volume_above_measured_percent": 1.6, "vCPU_hours": 0.91, "longest_run": "Our DFT code, HSE06 single point (12 atoms, 128 k-points, spin-polarised): 70 s on 16 vCPUs (AMD EPYC)"}, {"method": "HSE06+D3", "program": "our DFT code", "values": {"volume": 8.81, "a": 2.976, "c": 13.786}, "minus_measured": {"volume": -0.1, "a": -0.007, "c": -0.093}, "volume_above_measured_percent": -1.1, "vCPU_hours": 0.87, "longest_run": "Our DFT code, HSE06+D3 relaxation (12 atoms, 128 k-points, 6 steps): 83 s on 16 vCPUs (AMD EPYC)"}, {"method": "HSEsol", "program": "our DFT code", "values": {"volume": 8.95, "a": 2.995, "c": 13.821}, "minus_measured": {"volume": 0.04, "a": 0.012, "c": -0.058}, "volume_above_measured_percent": 0.4, "vCPU_hours": 0.8, "longest_run": "Our DFT code, HSEsol single point (12 atoms, 128 k-points, spin-polarised): 58 s on 16 vCPUs (Intel Xeon)"}, {"method": "PBE0", "program": "our DFT code", "values": {"volume": 9.06, "a": 3.008, "c": 13.875}, "minus_measured": {"volume": 0.15, "a": 0.025, "c": -0.004}, "volume_above_measured_percent": 1.6, "vCPU_hours": 1.8, "longest_run": "Our DFT code, PBE0 relaxation (12 atoms, 128 k-points, 5 steps): 3.3 min on 16 vCPUs (AMD EPYC)"}, {"method": "r²SCAN0", "program": "our DFT code", "values": {"volume": 9.0, "a": 3.004, "c": 13.818}, "minus_measured": {"volume": 0.09, "a": 0.021, "c": -0.061}, "volume_above_measured_percent": 1.0, "vCPU_hours": 1.6, "longest_run": "Our DFT code, r²SCAN0 single point (12 atoms, 128 k-points, spin-polarised): 2.7 min on 16 vCPUs (AMD EPYC)"}, {"method": "r²SCANh", "program": "our DFT code", "values": {"volume": 9.08, "a": 3.01, "c": 13.886}, "minus_measured": {"volume": 0.17, "a": 0.027, "c": 0.007}, "volume_above_measured_percent": 1.8, "vCPU_hours": 1.3, "longest_run": "Our DFT code, r²SCANh relaxation (12 atoms, 128 k-points, 5 steps): 86 s on 16 vCPUs (AMD EPYC)"}]}, "without_a_value": [{"methods": ["PBE+U in our DFT code"], "why": "Our set-up doesn't run it: PBE+U's Hubbard U and elements' energies were fitted to oxides, and don't hold in an alloy."}, {"methods": ["OFR2 in VASP"], "why": "Our set-up doesn't run it."}]}